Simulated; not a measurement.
{"formula": "Ba5In4Te4S7", "space_group": "Imm2", "property": "cell", "units": {"volume": "Å³ per atom", "a": "Å", "b": "Å", "c": "Å"}, "notes": ["The measured volume is a single paper's, mostly at room temperature, and other papers' can differ from it by 1 or 2%.", "A calculated cell leaves out zero-point and thermal expansion, unless its method names them.", "The starting structure is a measured one from the Crystallography Open Database, with 20 atoms in the primitive cell.", "A method without structure_from relaxed the crystal itself. Its time sums all of its runs on this crystal, with any search of magnetic orders. A method with structure_from starts from that ground state, whose runs its time leaves out, and so does one with relaxed_again_from, which then relaxes the crystal by its own method. Runs on elements and free atoms, which many crystals share, are mostly left out too. Machines differ, so like runs' times can differ severalfold. K-points are counted before symmetry."], "measured": [{"quantity": "volume", "value": 31.43, "conditions": "at an unlisted temperature", "source": "Tan et al., Dalton Transactions, 2015; COD 7034476"}, {"quantity": "a", "value": 4.376, "conditions": "at an unlisted temperature", "source": "Tan et al., Dalton Transactions, 2015; COD 7034476"}, {"quantity": "b", "value": 39.11, "conditions": "at an unlisted temperature", "source": "Tan et al., Dalton Transactions, 2015; COD 7034476"}, {"quantity": "c", "value": 7.345, "conditions": "at an unlisted temperature", "source": "Tan et al., Dalton Transactions, 2015; COD 7034476"}], "calculated": {"the local density approximation": [{"method": "LDA", "program": "our DFT code", "values": {"volume": 29.69, "a": 4.314, "b": 38.201, "c": 7.205}, "minus_measured": {"volume": -1.74, "a": -0.062, "b": -0.909, "c": -0.14}, "volume_above_measured_percent": -5.5, "vCPU_hours": 0.33, "longest_run": "Our DFT code, LDA single point (20 atoms, 36 k-points, spin-polarised): 50 s on 4 vCPUs (Intel Xeon)"}], "GGAs": [{"method": "AM05", "program": "VASP 6.6.1", "values": {"volume": 31.44, "a": 4.37, "b": 39.091, "c": 7.362}, "minus_measured": {"volume": 0.01, "a": -0.006, "b": -0.019, "c": 0.017}, "volume_above_measured_percent": 0.0}, {"method": "BLYP", "program": "our DFT code", "values": {"volume": 35.33, "a": 4.503, "b": 40.949, "c": 7.664}, "minus_measured": {"volume": 3.9, "a": 0.127, "b": 1.839, "c": 0.319}, "volume_above_measured_percent": 12.4, "vCPU_hours": 0.47, "longest_run": "Our DFT code, BLYP relaxation (20 atoms, 80 k-points, 2 steps): 39 s on 16 vCPUs (Intel Xeon)"}, {"method": "PBE", "program": "VASP 6.6.1", "values": {"volume": 32.77, "a": 4.421, "b": 39.71, "c": 7.467}, "minus_measured": {"volume": 1.34, "a": 0.045, "b": 0.6, "c": 0.122}, "volume_above_measured_percent": 4.3}, {"method": "PBE", "program": "our DFT code", "values": {"volume": 32.78, "a": 4.422, "b": 39.708, "c": 7.468}, "minus_measured": {"volume": 1.35, "a": 0.046, "b": 0.598, "c": 0.123}, "volume_above_measured_percent": 4.3, "vCPU_hours": 0.26, "longest_run": "Our DFT code, PBE single point (20 atoms, 80 k-points): 46 s on 4 vCPUs (Intel Xeon)"}, {"method": "PBEsol", "program": "our DFT code", "values": {"volume": 30.76, "a": 4.356, "b": 38.696, "c": 7.3}, "minus_measured": {"volume": -0.67, "a": -0.02, "b": -0.414, "c": -0.045}, "volume_above_measured_percent": -2.1, "vCPU_hours": 0.31, "longest_run": "Our DFT code, PBEsol single point (20 atoms, 80 k-points): 43 s on 4 vCPUs (Intel Xeon)"}, {"method": "PBEsol", "program": "VASP 6.6.1", "values": {"volume": 30.78, "a": 4.357, "b": 38.72, "c": 7.298}, "minus_measured": {"volume": -0.65, "a": -0.019, "b": -0.39, "c": -0.047}, "volume_above_measured_percent": -2.1}, {"method": "revPBE", "program": "our DFT code", "values": {"volume": 34.13, "a": 4.463, "b": 40.403, "c": 7.571}, "minus_measured": {"volume": 2.7, "a": 0.087, "b": 1.293, "c": 0.226}, "volume_above_measured_percent": 8.6, "vCPU_hours": 0.29, "longest_run": "Our DFT code, revPBE relaxation (20 atoms, 15 k-points, 7 steps): 53 s on 4 vCPUs (Intel Xeon)"}, {"method": "RPBE", "program": "our DFT code", "values": {"volume": 34.64, "a": 4.474, "b": 40.705, "c": 7.608}, "minus_measured": {"volume": 3.21, "a": 0.098, "b": 1.595, "c": 0.263}, "volume_above_measured_percent": 10.2, "vCPU_hours": 0.35, "longest_run": "Our DFT code, RPBE relaxation (20 atoms, 15 k-points, 7 steps): 55 s on 4 vCPUs (Intel Xeon)"}], "GGAs with dispersion forces": [{"method": "BEEF-vdW", "program": "VASP 6.6.1", "values": {"volume": 33.42, "a": 4.449, "b": 40.026, "c": 7.508}, "minus_measured": {"volume": 1.99, "a": 0.073, "b": 0.916, "c": 0.163}, "volume_above_measured_percent": 6.4}, {"method": "optB86b-vdW", "program": "VASP 6.6.1", "values": {"volume": 31.41, "a": 4.388, "b": 39.012, "c": 7.34}, "minus_measured": {"volume": -0.02, "a": 0.012, "b": -0.098, "c": -0.005}, "volume_above_measured_percent": 0.0}, {"method": "optB88-vdW", "program": "VASP 6.6.1", "values": {"volume": 32.0, "a": 4.407, "b": 39.285, "c": 7.394}, "minus_measured": {"volume": 0.57, "a": 0.031, "b": 0.175, "c": 0.049}, "volume_above_measured_percent": 1.8}, {"method": "PBE+D3", "program": "our DFT code", "values": {"volume": 31.16, "a": 4.377, "b": 38.909, "c": 7.32}, "minus_measured": {"volume": -0.27, "a": 0.001, "b": -0.201, "c": -0.025}, "volume_above_measured_percent": -0.8, "vCPU_hours": 0.3, "longest_run": "Our DFT code, PBE+D3 single point with band energies (20 atoms, 36 k-points, bands at 8 k-points): 47 s on 4 vCPUs (Intel Xeon)"}, {"method": "rev-vdW-DF2", "program": "VASP 6.6.1", "values": {"volume": 31.56, "a": 4.392, "b": 39.075, "c": 7.356}, "minus_measured": {"volume": 0.13, "a": 0.016, "b": -0.035, "c": 0.011}, "volume_above_measured_percent": 0.4}, {"method": "revPBE+D3", "program": "our DFT code", "values": {"volume": 30.92, "a": 4.373, "b": 38.804, "c": 7.288}, "minus_measured": {"volume": -0.51, "a": -0.003, "b": -0.306, "c": -0.057}, "volume_above_measured_percent": -1.6, "vCPU_hours": 0.29, "longest_run": "Our DFT code, revPBE+D3 single point (20 atoms, 80 k-points): 45 s on 4 vCPUs (Intel Xeon)"}, {"method": "rVV10", "program": "VASP 6.6.1", "values": {"volume": 32.52, "a": 4.431, "b": 39.498, "c": 7.433}, "minus_measured": {"volume": 1.09, "a": 0.055, "b": 0.388, "c": 0.088}, "volume_above_measured_percent": 3.5}, {"method": "vdW-DF-cx", "program": "VASP 6.6.1", "values": {"volume": 30.91, "a": 4.372, "b": 38.775, "c": 7.294}, "minus_measured": {"volume": -0.52, "a": -0.004, "b": -0.335, "c": -0.051}, "volume_above_measured_percent": -1.6}, {"method": "vdW-DF2", "program": "VASP 6.6.1", "values": {"volume": 35.02, "a": 4.512, "b": 40.631, "c": 7.64}, "minus_measured": {"volume": 3.59, "a": 0.136, "b": 1.521, "c": 0.295}, "volume_above_measured_percent": 11.4}, {"method": "vdW-DF3-opt2", "program": "VASP 6.6.1", "values": {"volume": 31.31, "a": 4.384, "b": 38.954, "c": 7.334}, "minus_measured": {"volume": -0.12, "a": 0.008, "b": -0.156, "c": -0.011}, "volume_above_measured_percent": -0.4}], "meta-GGAs": [{"method": "LAK", "program": "VASP 6.6.1", "values": {"volume": 33.72, "a": 4.46, "b": 40.082, "c": 7.544}, "minus_measured": {"volume": 2.29, "a": 0.084, "b": 0.972, "c": 0.199}, "volume_above_measured_percent": 7.3}, {"method": "MS2", "program": "VASP 6.6.1", "values": {"volume": 31.92, "a": 4.392, "b": 39.268, "c": 7.402}, "minus_measured": {"volume": 0.49, "a": 0.016, "b": 0.158, "c": 0.057}, "volume_above_measured_percent": 1.6}, {"method": "revTPSS", "program": "VASP 6.6.1", "values": {"volume": 31.84, "a": 4.404, "b": 39.161, "c": 7.385}, "minus_measured": {"volume": 0.41, "a": 0.028, "b": 0.051, "c": 0.04}, "volume_above_measured_percent": 1.3}, {"method": "r²SCAN", "program": "our DFT code", "values": {"volume": 32.35, "a": 4.41, "b": 39.483, "c": 7.431}, "minus_measured": {"volume": 0.92, "a": 0.034, "b": 0.373, "c": 0.086}, "volume_above_measured_percent": 2.9, "vCPU_hours": 0.44, "longest_run": "Our DFT code, r²SCAN single point (20 atoms, 15 k-points, spin-polarised): 45 s on 4 vCPUs (AMD EPYC)"}, {"method": "r²SCAN", "program": "VASP 6.6.1", "values": {"volume": 32.36, "a": 4.411, "b": 39.498, "c": 7.428}, "minus_measured": {"volume": 0.93, "a": 0.035, "b": 0.388, "c": 0.083}, "volume_above_measured_percent": 3.0}, {"method": "r²SCAN", "program": "ABINIT 10.8.3", "values": {"volume": 32.59, "a": 4.419, "b": 39.587, "c": 7.451}, "minus_measured": {"volume": 1.16, "a": 0.043, "b": 0.477, "c": 0.106}, "volume_above_measured_percent": 3.7}, {"method": "r²SCAN+D3", "program": "our DFT code", "values": {"volume": 31.66, "a": 4.39, "b": 39.139, "c": 7.37}, "minus_measured": {"volume": 0.23, "a": 0.014, "b": 0.029, "c": 0.025}, "volume_above_measured_percent": 0.7, "vCPU_hours": 0.35, "longest_run": "Our DFT code, r²SCAN+D3 single point (20 atoms, 15 k-points, spin-polarised): 44 s on 4 vCPUs (Intel Xeon)"}, {"method": "r²SCAN+D4", "program": "our DFT code", "values": {"volume": 31.89, "a": 4.397, "b": 39.253, "c": 7.389}, "minus_measured": {"volume": 0.46, "a": 0.021, "b": 0.143, "c": 0.044}, "volume_above_measured_percent": 1.5, "vCPU_hours": 0.32, "longest_run": "Our DFT code, r²SCAN+D4 single point (20 atoms, 15 k-points, spin-polarised): 48 s on 4 vCPUs (Intel Xeon)"}, {"method": "r²SCAN+rVV10", "program": "our DFT code", "values": {"volume": 31.6, "a": 4.391, "b": 39.104, "c": 7.361}, "minus_measured": {"volume": 0.17, "a": 0.015, "b": -0.006, "c": 0.016}, "volume_above_measured_percent": 0.6, "vCPU_hours": 0.59, "longest_run": "Our DFT code, r²SCAN+rVV10 single point with band energies (20 atoms, 36 k-points, bands at 38 k-points): 59 s on 16 vCPUs (Intel Xeon)"}, {"method": "SCAN", "program": "VASP 6.6.1", "values": {"volume": 32.13, "a": 4.401, "b": 39.41, "c": 7.411}, "minus_measured": {"volume": 0.7, "a": 0.025, "b": 0.3, "c": 0.066}, "volume_above_measured_percent": 2.2}], "hybrid functionals": [{"method": "B3LYP", "program": "our DFT code", "values": {"volume": 34.27, "a": 4.461, "b": 40.475, "c": 7.593}, "minus_measured": {"volume": 2.84, "a": 0.085, "b": 1.365, "c": 0.248}, "volume_above_measured_percent": 9.1, "vCPU_hours": 1.3, "longest_run": "Our DFT code, B3LYP relaxation (20 atoms, 15 k-points, 7 steps): 53 s on 32 vCPUs (AMD EPYC)"}, {"method": "HSE06", "program": "our DFT code", "values": {"volume": 32.25, "a": 4.396, "b": 39.463, "c": 7.434}, "minus_measured": {"volume": 0.82, "a": 0.02, "b": 0.353, "c": 0.089}, "volume_above_measured_percent": 2.6, "vCPU_hours": 1.9, "longest_run": "Our DFT code, HSE06 single point with band energies (20 atoms, 36 k-points, bands at 2 k-points): 90 s on 32 vCPUs (Intel Xeon)"}, {"method": "HSE06", "program": "VASP 6.6.1", "values": {"volume": 32.19, "a": 4.393, "b": 39.459, "c": 7.428}, "minus_measured": {"volume": 0.76, "a": 0.017, "b": 0.349, "c": 0.083}, "volume_above_measured_percent": 2.4}, {"method": "HSE06+D3", "program": "our DFT code", "values": {"volume": 30.19, "a": 4.337, "b": 38.445, "c": 7.241}, "minus_measured": {"volume": -1.24, "a": -0.039, "b": -0.665, "c": -0.104}, "volume_above_measured_percent": -3.9, "vCPU_hours": 1.2, "longest_run": "Our DFT code, HSE06+D3 relaxation (20 atoms, 15 k-points, 6 steps): 73 s on 16 vCPUs (AMD EPYC)"}, {"method": "HSEsol", "program": "our DFT code", "values": {"volume": 30.91, "a": 4.353, "b": 38.822, "c": 7.316}, "minus_measured": {"volume": -0.52, "a": -0.023, "b": -0.288, "c": -0.029}, "volume_above_measured_percent": -1.7, "vCPU_hours": 4.9, "longest_run": "Our DFT code, HSEsol relaxation (20 atoms, 15 k-points, 5 steps): 4.9 min on 32 vCPUs (AMD EPYC)"}, {"method": "PBE0", "program": "our DFT code", "values": {"volume": 32.19, "a": 4.395, "b": 39.445, "c": 7.427}, "minus_measured": {"volume": 0.76, "a": 0.019, "b": 0.335, "c": 0.082}, "volume_above_measured_percent": 2.4, "vCPU_hours": 1.8, "longest_run": "Our DFT code, PBE0 single point with band energies (20 atoms, 36 k-points, bands at 2 k-points): 82 s on 32 vCPUs (AMD EPYC)"}, {"method": "r²SCAN0", "program": "our DFT code", "values": {"volume": 32.05, "a": 4.397, "b": 39.361, "c": 7.409}, "minus_measured": {"volume": 0.62, "a": 0.021, "b": 0.251, "c": 0.064}, "volume_above_measured_percent": 2.0, "vCPU_hours": 1.6, "longest_run": "Our DFT code, r²SCAN0 relaxation (20 atoms, 15 k-points, 6 steps): 64 s on 32 vCPUs (AMD EPYC)"}, {"method": "r²SCANh", "program": "our DFT code", "values": {"volume": 32.23, "a": 4.404, "b": 39.444, "c": 7.423}, "minus_measured": {"volume": 0.8, "a": 0.028, "b": 0.334, "c": 0.078}, "volume_above_measured_percent": 2.6, "vCPU_hours": 1.0, "longest_run": "Our DFT code, r²SCANh single point with band energies (20 atoms, 15 k-points, bands at 3 k-points): 52 s on 16 vCPUs (AMD EPYC)"}]}, "without_a_value": [{"methods": ["r²SCAN-L in VASP"], "why": "Our set-up doesn't run it."}, {"methods": ["OFR2 in VASP"], "why": "Our set-up doesn't run it."}]}